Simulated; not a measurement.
{"formula": "CuFeS2", "space_group": "I-42d", "property": "heat capacity and entropy", "units": {"heat capacity": "J/(K·mol of atoms)", "standard entropy": "J/(K·mol of atoms)"}, "notes": ["A measured heat capacity is at constant pressure, and so tends to lie above one at constant volume. It also includes any share of the spins and of the conduction electrons.", "A measured entropy includes any share of the spins and of the conduction electrons, and what expansion adds, which a value at a fixed volume leaves out.", "The starting structure is a measured one from the Crystallography Open Database, with 8 atoms in the primitive cell.", "Each ground state has the lowest of a few collinear magnetic orders, which needn't be the real crystal's.", "A method without structure_from relaxed the crystal itself. Its time sums all of its runs on this crystal, with any search of magnetic orders. A method with structure_from starts from that ground state, whose runs its time leaves out, and so does one with relaxed_again_from, which then relaxes the crystal by its own method. Runs on elements and free atoms, which many crystals share, are mostly left out too. Machines differ, so like runs' times can differ severalfold. K-points are counted before symmetry."], "measured": [{"quantity": "heat capacity", "value": 23.95, "conditions": "at 298 K", "source": "assessed by Robie and Hemingway, U.S. Geological Survey Bulletin 2131, 1995"}, {"quantity": "standard entropy", "value": 31.23, "conditions": "at 298 K", "source": "assessed by Robie and Hemingway, U.S. Geological Survey Bulletin 2131, 1995"}], "calculated": {"learned potentials": [{"method": "PET-OMat", "program": "the learned potential PET-OMat", "relaxed_again_from": "r²SCAN", "calculation": "harmonic phonons in a learned potential", "qualified_as": {"heat capacity": "harmonic, at constant volume, on a structure that the potential relaxed and DFT didn't, at 298 K", "standard entropy": "harmonic, on a structure that the potential relaxed and DFT didn't, at 298 K"}, "values": {"heat capacity": 22.9, "standard entropy": 33.2}, "minus_measured": {"heat capacity": -1.1, "standard entropy": 2.0}, "vCPU_hours": 0.039, "longest_run": "phonopy, phonon spectrum and thermal properties from given force constants (8 atoms): 2 s on 4 vCPUs (AMD EPYC)"}], "GGAs": [{"method": "PBEsol", "program": "dft", "relaxed_again_from": "r²SCAN", "calculation": "harmonic phonons", "magnetic_order_of_its_ground_state": "antiferromagnetic", "qualified_as": {"heat capacity": "harmonic, at constant volume, at 298 K, on the crystal relaxed again in that", "standard entropy": "harmonic, at 298 K, on the crystal relaxed again in that"}, "values": {"heat capacity": 22.3, "standard entropy": 30.5}, "minus_measured": {"heat capacity": -1.6, "standard entropy": -0.7}, "vCPU_hours": 33, "longest_run": "PBEsol single point (16 atoms, 500 k-points, spin-polarised): 8.1 min on 16 vCPUs (Intel Xeon)"}], "meta-GGAs": [{"method": "r²SCAN", "program": "dft", "structure_from": "r²SCAN", "calculation": "harmonic phonons", "magnetic_order_of_its_ground_state": "antiferromagnetic", "qualified_as": {"heat capacity": "harmonic, at constant volume, at 298 K", "standard entropy": "harmonic, at 298 K"}, "values": {"heat capacity": 22.4, "standard entropy": 29.8}, "minus_measured": {"heat capacity": -1.6, "standard entropy": -1.4}, "vCPU_hours": 25, "longest_run": "r²SCAN single point (16 atoms, 256 k-points, spin-polarised): 7.3 min on 16 vCPUs (Intel Xeon)"}]}, "without_a_value": [{"methods": ["harmonic phonons in a learned potential (potential: PET-MAD), on r²SCAN"], "why": "Our set-up doesn't run it: PET-MAD learned from calculations without spin."}, {"methods": ["harmonic phonons in a learned potential (potential: PET-OMAD), on r²SCAN"], "why": "Our set-up doesn't run it: PET-OMAD learned from calculations without spin."}]}